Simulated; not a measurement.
{"formula": "CrF2", "space_group": "P2_1/c", "property": "magnetic order and moments", "units": {"spin moment of Cr": "μB"}, "notes": ["A real order can be non-collinear, or repeat over a longer distance than any of the few arrangements that are calculated.", "An ordered moment that is measured by neutrons includes the orbital part, and in an antiferromagnet is lowered by zero-point fluctuations of the spins, while a calculated one is the spin within a sphere.", "An atom's calculated moment is the spin within a sphere whose radius is about 0.4 of its shortest bond. That isn't what is measured: in an ionic crystal it leaves out part of the ion's spin, a tenth in one test. So no difference from a measured moment is worked out.", "A calculated order is given here only by its sort, so an antiferromagnetic one may have another pattern than the measured one.", "The measured volume is a single paper's, mostly at room temperature, and other papers' can differ from it by 1 or 2%.", "A ground state's magnetic order is among collinear orders.", "A ground state's spin moment of Cr is of the spin within an atomic sphere.", "A hybrid's magnetic order is among a few collinear orders from r²SCAN's search.", "The starting structure is a measured one from the Crystallography Open Database, with 6 atoms in the primitive cell.", "The ground states with a U are in r²SCAN+U (U = 1 eV on Cr) and PBE+U (U = 2.8 eV on Cr).", "Each ground state has the lowest of a few collinear magnetic orders, which needn't be the real crystal's.", "A method without structure_from relaxed the crystal itself. Its time sums all of its runs on this crystal, with any search of magnetic orders. A method with structure_from starts from that ground state, whose runs its time leaves out, and so does one with relaxed_again_from, which then relaxes the crystal by its own method. Runs on elements and free atoms, which many crystals share, are mostly left out too. Machines differ, so like runs' times can differ severalfold. K-points are counted before symmetry."], "caution": "Some of these results are doubtful; see the notes after them.", "measured": [{"quantity": "magnetic order", "value": "antiferromagnetic", "conditions": "with the cell's two Cr moments opposed, at 4.2 K, by neutron diffraction, on a powder", "source": "Cable et al., Physical Review, 1960"}, {"quantity": "ordered moment of Cr", "value": 3.6, "conditions": "give or take 0.2, at 1.9 K, by neutron diffraction, on a powder", "source": "Chatterji and Hansen, arXiv:1106.1349, 2011"}], "calculated": {"the local density approximation": [{"method": "LDA", "program": "our DFT code", "values": {"magnetic order": "antiferromagnetic", "spin moment of Cr": 2.89}, "volume_above_measured_percent": -6.6, "vCPU_hours": 0.37, "longest_run": "Our DFT code, LDA single point (12 atoms, 90 k-points, spin-polarised, light settings): 17 s on 4 vCPUs (Intel Xeon)"}], "GGAs": [{"method": "AM05", "program": "VASP 6.6.1", "values": {"magnetic order": "ferromagnetic", "spin moment of Cr": 3.03}, "volume_above_measured_percent": 3.5}, {"method": "BLYP", "program": "our DFT code", "values": {"magnetic order": "antiferromagnetic", "spin moment of Cr": 3.02}, "volume_above_measured_percent": 12.2, "vCPU_hours": 0.28, "longest_run": "Our DFT code, BLYP relaxation (6 atoms, 210 k-points, spin-polarised, 9 steps): 19 s on 4 vCPUs (Intel Xeon)"}, {"method": "PBE", "program": "VASP 6.6.1", "values": {"magnetic order": "antiferromagnetic", "spin moment of Cr": 3.0}, "volume_above_measured_percent": 7.8}, {"method": "PBE", "program": "our DFT code", "values": {"magnetic order": "antiferromagnetic", "spin moment of Cr": 3.0}, "volume_above_measured_percent": 7.6, "vCPU_hours": 0.33, "longest_run": "Our DFT code, PBE relaxation (6 atoms, 120 k-points, spin-polarised, 7 steps): 23 s on 4 vCPUs (Intel Xeon)"}, {"method": "PBEsol", "program": "our DFT code", "caution": "Some of these results are doubtful; see the notes after them.", "values": {"magnetic order": "antiferromagnetic", "spin moment of Cr": 2.95}, "volume_above_measured_percent": 0.4, "vCPU_hours": 0.37, "longest_run": "Our DFT code, PBEsol single point (12 atoms, 80 k-points, spin-polarised, light settings): 23 s on 4 vCPUs (Intel Xeon)", "notes_on_the_results": {"notes": ["The order that is lowest in the list has no final run to set against this one, so the pattern of the opposed spins is in doubt."]}}, {"method": "PBEsol", "program": "VASP 6.6.1", "values": {"magnetic order": "antiferromagnetic", "spin moment of Cr": 3.0}, "volume_above_measured_percent": 0.4}, {"method": "revPBE", "program": "our DFT code", "values": {"magnetic order": "antiferromagnetic", "spin moment of Cr": 3.02}, "volume_above_measured_percent": 18.6, "vCPU_hours": 0.3, "longest_run": "Our DFT code, revPBE relaxation (6 atoms, 210 k-points, spin-polarised, 10 steps): 21 s on 4 vCPUs (Intel Xeon)"}, {"method": "RPBE", "program": "our DFT code", "values": {"magnetic order": "antiferromagnetic", "spin moment of Cr": 3.03}, "volume_above_measured_percent": 21.2, "vCPU_hours": 0.36, "longest_run": "Our DFT code, RPBE relaxation (6 atoms, 210 k-points, spin-polarised, 10 steps): 20 s on 4 vCPUs (AMD EPYC)"}], "GGAs with dispersion forces": [{"method": "BEEF-vdW", "program": "VASP 6.6.1", "qualified_as": {"magnetic order": "undecided"}, "values": {"magnetic order": "ferromagnetic", "spin moment of Cr": 3.13}, "volume_above_measured_percent": 9.5}, {"method": "optB86b-vdW", "program": "VASP 6.6.1", "qualified_as": {"magnetic order": "undecided"}, "values": {"magnetic order": "ferromagnetic", "spin moment of Cr": 3.06}, "volume_above_measured_percent": 1.6}, {"method": "optB88-vdW", "program": "VASP 6.6.1", "values": {"magnetic order": "antiferromagnetic", "spin moment of Cr": 3.01}, "volume_above_measured_percent": 2.0}, {"method": "PBE+D3", "program": "our DFT code", "caution": "Some of these results are doubtful; see the notes after them.", "values": {"magnetic order": "antiferromagnetic", "spin moment of Cr": 3.0}, "volume_above_measured_percent": 2.2, "vCPU_hours": 0.38, "longest_run": "Our DFT code, PBE+D3 relaxation (6 atoms, 210 k-points, spin-polarised, 9 steps): 19 s on 4 vCPUs (Intel Xeon)"}, {"method": "rev-vdW-DF2", "program": "VASP 6.6.1", "values": {"magnetic order": "antiferromagnetic", "spin moment of Cr": 3.0}, "volume_above_measured_percent": 2.2}, {"method": "revPBE+D3", "program": "our DFT code", "caution": "Some of these results are doubtful; see the notes after them.", "values": {"magnetic order": "antiferromagnetic", "spin moment of Cr": 3.02}, "volume_above_measured_percent": 3.2, "vCPU_hours": 0.32, "longest_run": "Our DFT code, revPBE+D3 relaxation (6 atoms, 120 k-points, spin-polarised, 8 steps): 25 s on 4 vCPUs (Intel Xeon)"}, {"method": "rVV10", "program": "VASP 6.6.1", "values": {"magnetic order": "antiferromagnetic", "spin moment of Cr": 2.99}, "volume_above_measured_percent": 2.7}, {"method": "vdW-DF-cx", "program": "VASP 6.6.1", "values": {"magnetic order": "ferromagnetic", "spin moment of Cr": 3.05}, "volume_above_measured_percent": 1.9}, {"method": "vdW-DF2", "program": "VASP 6.6.1", "values": {"magnetic order": "antiferromagnetic", "spin moment of Cr": 3.05}, "volume_above_measured_percent": 8.6}, {"method": "vdW-DF3-opt2", "program": "VASP 6.6.1", "qualified_as": {"magnetic order": "undecided"}, "values": {"magnetic order": "antiferromagnetic", "spin moment of Cr": 3.03}, "volume_above_measured_percent": 1.1}], "meta-GGAs": [{"method": "LAK", "program": "VASP 6.6.1", "values": {"magnetic order": "ferromagnetic", "spin moment of Cr": 3.12}, "volume_above_measured_percent": 1.8}, {"method": "MS2", "program": "VASP 6.6.1", "values": {"magnetic order": "antiferromagnetic", "spin moment of Cr": 3.02}, "volume_above_measured_percent": 2.1}, {"method": "OFR2", "program": "VASP 6.6.1", "values": {"magnetic order": "antiferromagnetic", "spin moment of Cr": 3.0}, "volume_above_measured_percent": -0.2}, {"method": "revTPSS", "program": "VASP 6.6.1", "qualified_as": {"magnetic order": "undecided"}, "values": {"magnetic order": "ferromagnetic", "spin moment of Cr": 3.05}, "volume_above_measured_percent": 3.0}, {"method": "r²SCAN", "program": "our DFT code", "values": {"magnetic order": "ferromagnetic", "spin moment of Cr": 3.1}, "volume_above_measured_percent": 0.5, "vCPU_hours": 0.48, "longest_run": "Our DFT code, r²SCAN single point (12 atoms, 48 k-points, spin-polarised, light settings): 23 s on 4 vCPUs (Intel Xeon)"}, {"method": "r²SCAN", "program": "VASP 6.6.1", "qualified_as": {"magnetic order": "undecided"}, "values": {"magnetic order": "ferromagnetic", "spin moment of Cr": 3.1}, "volume_above_measured_percent": 0.5}, {"method": "r²SCAN", "program": "ABINIT 10.8.3", "qualified_as": {"magnetic order": "undecided"}, "values": {"magnetic order": "ferromagnetic", "spin moment of Cr": 3.09}, "volume_above_measured_percent": 0.6}, {"method": "r²SCAN+D3", "program": "our DFT code", "caution": "Some of these results are doubtful; see the notes after them.", "values": {"magnetic order": "ferromagnetic", "spin moment of Cr": 3.09}, "volume_above_measured_percent": -1.1, "vCPU_hours": 0.43, "longest_run": "Our DFT code, r²SCAN+D3 relaxation (6 atoms, 112 k-points, spin-polarised, 10 steps): 23 s on 4 vCPUs (Intel Xeon)"}, {"method": "r²SCAN+D4", "program": "our DFT code", "values": {"magnetic order": "ferromagnetic", "spin moment of Cr": 3.09}, "volume_above_measured_percent": -0.7, "vCPU_hours": 0.4, "longest_run": "Our DFT code, r²SCAN+D4 relaxation (6 atoms, 112 k-points, spin-polarised, 9 steps): 18 s on 4 vCPUs (Intel Xeon)"}, {"method": "r²SCAN+rVV10", "program": "our DFT code", "values": {"magnetic order": "ferromagnetic", "spin moment of Cr": 3.09}, "volume_above_measured_percent": -1.4, "vCPU_hours": 0.48, "longest_run": "Our DFT code, r²SCAN+rVV10 relaxation (12 atoms, 252 k-points, spin-polarised, 6 steps): 20 s on 16 vCPUs (Intel Xeon)"}, {"method": "r²SCAN-L", "program": "VASP 6.6.1", "values": {"magnetic order": "antiferromagnetic", "spin moment of Cr": 3.04}, "volume_above_measured_percent": 2.6}, {"method": "SCAN", "program": "VASP 6.6.1", "qualified_as": {"magnetic order": "undecided"}, "caution": "Some of these results are doubtful; see the notes after them.", "values": {"magnetic order": "antiferromagnetic", "spin moment of Cr": 3.07}, "volume_above_measured_percent": -0.1, "notes_on_the_results": {"notes": ["The order that is lowest in the list has no final run to set against this one, so the pattern of the opposed spins is in doubt."]}}], "functionals with a Hubbard U": [{"method": "PBE+U", "program": "our DFT code", "values": {"magnetic order": "antiferromagnetic", "spin moment of Cr": 3.11}, "volume_above_measured_percent": 7.2, "vCPU_hours": 0.29, "longest_run": "Our DFT code, PBE+U relaxation (6 atoms, 112 k-points, spin-polarised, 8 steps): 14 s on 4 vCPUs (Intel Xeon)"}, {"method": "r²SCAN+U", "program": "our DFT code", "values": {"magnetic order": "ferromagnetic", "spin moment of Cr": 3.12}, "volume_above_measured_percent": 0.8, "vCPU_hours": 0.54, "longest_run": "Our DFT code, r²SCAN+U relaxation (6 atoms, 112 k-points, spin-polarised, 9 steps): 20 s on 4 vCPUs (Intel Xeon)"}], "hybrid functionals": [{"method": "B3LYP", "program": "our DFT code", "values": {"magnetic order": "antiferromagnetic", "spin moment of Cr": 3.13}, "volume_above_measured_percent": 6.0, "vCPU_hours": 2.3, "longest_run": "Our DFT code, B3LYP relaxation (6 atoms, 72 k-points, spin-polarised, 9 steps): 2.0 min on 16 vCPUs (Intel Xeon)"}, {"method": "HSE06", "program": "our DFT code", "values": {"magnetic order": "antiferromagnetic", "spin moment of Cr": 3.13}, "volume_above_measured_percent": 3.3, "vCPU_hours": 1.9, "longest_run": "Our DFT code, HSE06 single point (12 atoms, 36 k-points, spin-polarised): 93 s on 16 vCPUs (Intel Xeon)"}, {"method": "HSE06+D3", "program": "our DFT code", "caution": "Some of these results are doubtful; see the notes after them.", "values": {"magnetic order": "antiferromagnetic", "spin moment of Cr": 3.12}, "volume_above_measured_percent": -0.8, "vCPU_hours": 3.1, "longest_run": "Our DFT code, HSE06+D3 single point (12 atoms, 36 k-points, spin-polarised): 5.2 min on 16 vCPUs (AMD EPYC)"}, {"method": "HSEsol", "program": "our DFT code", "values": {"magnetic order": "antiferromagnetic", "spin moment of Cr": 3.09}, "volume_above_measured_percent": -1.2, "vCPU_hours": 8.6, "longest_run": "Our DFT code, HSEsol relaxation (12 atoms, 36 k-points, spin-polarised, 8 steps): 21 min on 16 vCPUs (Intel Xeon)"}, {"method": "PBE0", "program": "our DFT code", "values": {"magnetic order": "antiferromagnetic", "spin moment of Cr": 3.12}, "volume_above_measured_percent": 3.0, "vCPU_hours": 1.9, "longest_run": "Our DFT code, PBE0 single point (12 atoms, 36 k-points, spin-polarised): 63 s on 16 vCPUs (AMD EPYC)"}, {"method": "r²SCAN0", "program": "our DFT code", "values": {"magnetic order": "antiferromagnetic", "spin moment of Cr": 3.15}, "volume_above_measured_percent": -0.8, "vCPU_hours": 2.8, "longest_run": "Our DFT code, r²SCAN0 single point (12 atoms, 36 k-points, spin-polarised): 4.8 min on 16 vCPUs (Intel Xeon)"}, {"method": "r²SCANh", "program": "our DFT code", "qualified_as": {"magnetic order": "undecided"}, "values": {"magnetic order": "antiferromagnetic", "spin moment of Cr": 3.11}, "volume_above_measured_percent": 0.0, "vCPU_hours": 2.0, "longest_run": "Our DFT code, r²SCANh relaxation (6 atoms, 72 k-points, spin-polarised, 8 steps): 77 s on 16 vCPUs (Intel Xeon)"}]}, "notes_on_the_results": {"notes_on_several_methods": [{"methods": ["PBE+D3", "revPBE+D3", "r²SCAN+D3", "HSE06+D3"], "note": "D3's coefficients change steeply with this crystal's size, which may have given it a false cell, energy, modulus or magnetic order."}]}}